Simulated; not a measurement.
{"formula": "ZnGeP2", "space_group": "I-42d", "property": "permittivity and refractive index", "units": {}, "notes": ["An index that is measured with visible or near-infrared light lies above its long-wavelength limit, and the more so the nearer the light is to the gap.", "The starting structure is a measured one from the Crystallography Open Database, with 8 atoms in the primitive cell.", "A method without structure_from relaxed the crystal itself. Its time sums all of its runs on this crystal, with any search of magnetic orders. A method with structure_from starts from that ground state, whose runs its time leaves out, and so does one with relaxed_again_from, which then relaxes the crystal by its own method. Runs on elements and free atoms, which many crystals share, are mostly left out too. Machines differ, so like runs' times can differ severalfold. K-points are counted before symmetry."], "notes_on_several_methods": [{"methods": ["B3LYP, of the electrons alone, at long wavelengths", "HSE06+D3, of the electrons alone, at long wavelengths", "HSE06, of the electrons alone, at long wavelengths", "HSEsol, of the electrons alone, at long wavelengths", "PBE0, of the electrons alone, at long wavelengths", "r²SCAN0, of the electrons alone, at long wavelengths"], "note": "The force constants come from a coarser k-mesh than usual, and are corrected by the change that r²SCAN shows between the two."}], "caution": "Some of these results are doubtful; see the notes after them.", "measured": [{"quantity": "refractive index along c", "value": 3.114, "conditions": "for light of 10.5 μm polarised along c", "source": "quoted by Durvasula and Murarka, GACIAC HB-84-01, 1984"}, {"quantity": "refractive index in the basal plane", "value": 3.074, "conditions": "for light of 10.5 μm polarised in the basal plane", "source": "quoted by Durvasula and Murarka, GACIAC HB-84-01, 1984"}], "calculated": {"the local density approximation": [{"method": "LDA, of the electrons alone, at long wavelengths", "program": "our DFT code", "structure_from": "LDA", "calculation": "the dielectric response", "caution": "Some of these results are doubtful; see the notes after them.", "values": {"refractive index along c": 3.54, "refractive index in the basal plane": 3.5}, "minus_measured": {"refractive index along c": 0.43, "refractive index in the basal plane": 0.43}, "vCPU_hours": 2.1, "longest_run": "Our DFT code, LDA DFPT Γ-point phonons, permittivity and Born charges with their ground state (8 atoms, 147 k-points, 2,400-point non-uniform k-mesh for the field's response in a reduced basis): 8.0 min on 16 vCPUs (Intel Xeon)", "notes_on_the_results": {"notes": ["In LDA, whose gaps are usually too narrow, the least direct gap is only 1.18 eV, so the index and the figures that follow from it may be too large."]}}], "GGAs": [{"method": "BLYP, of the electrons alone, at long wavelengths", "program": "our DFT code", "structure_from": "BLYP", "calculation": "the dielectric response", "caution": "Some of these results are doubtful; see the notes after them.", "values": {"refractive index along c": 3.68, "refractive index in the basal plane": 3.6}, "minus_measured": {"refractive index along c": 0.57, "refractive index in the basal plane": 0.53}, "vCPU_hours": 5.0, "longest_run": "Our DFT code, BLYP DFPT Γ-point phonons, permittivity and Born charges with their ground state (8 atoms, 245 k-points): 19 min on 16 vCPUs (Intel Xeon)", "notes_on_the_results": {"notes": ["In BLYP, whose gaps are usually too narrow, the least direct gap is only 0.68 eV, so the index and the figures that follow from it may be too large."]}}, {"method": "PBE, of the electrons alone, at long wavelengths", "program": "our DFT code", "structure_from": "PBE", "calculation": "the dielectric response", "caution": "Some of these results are doubtful; see the notes after them.", "values": {"refractive index along c": 3.54, "refractive index in the basal plane": 3.48}, "minus_measured": {"refractive index along c": 0.43, "refractive index in the basal plane": 0.41}, "vCPU_hours": 1.2, "longest_run": "Our DFT code, PBE DFPT Γ-point phonons, permittivity and Born charges with their ground state (8 atoms, 147 k-points, 3,264-point non-uniform k-mesh for the field's response in a reduced basis): 4.6 min on 16 vCPUs (Intel Xeon)", "notes_on_the_results": {"notes": ["In PBE, whose gaps are usually too narrow, the least direct gap is only 1.18 eV, so the index and the figures that follow from it may be too large."]}}, {"method": "PBEsol, of the electrons alone, at long wavelengths", "program": "our DFT code", "structure_from": "PBEsol", "calculation": "the dielectric response", "caution": "Some of these results are doubtful; see the notes after them.", "values": {"refractive index along c": 3.54, "refractive index in the basal plane": 3.49}, "minus_measured": {"refractive index along c": 0.43, "refractive index in the basal plane": 0.42}, "vCPU_hours": 1.1, "longest_run": "Our DFT code, PBEsol DFPT Γ-point phonons, permittivity and Born charges with their ground state (8 atoms, 147 k-points, 2,400-point non-uniform k-mesh for the field's response in a reduced basis): 4.1 min on 16 vCPUs (Intel Xeon)", "notes_on_the_results": {"notes": ["In PBEsol, whose gaps are usually too narrow, the least direct gap is only 1.24 eV, so the index and the figures that follow from it may be too large."]}}, {"method": "PBEsol, on the structure from r²SCAN, of the electrons alone, at long wavelengths", "program": "our DFT code", "structure_from": "r²SCAN", "calculation": "the electrons' response", "values": {"refractive index along c": 3.54, "refractive index in the basal plane": 3.49}, "minus_measured": {"refractive index along c": 0.43, "refractive index in the basal plane": 0.42}, "vCPU_hours": 0.13, "longest_run": "Our DFT code, PBEsol DFPT permittivity and Born charges with their ground state (8 atoms, 5×5×5 k-mesh, 10×10×10 non-uniform k-mesh for the field's response in a reduced basis): 1.9 min on 4 vCPUs (Intel Xeon)"}, {"method": "revPBE, of the electrons alone, at long wavelengths", "program": "our DFT code", "structure_from": "revPBE", "calculation": "the dielectric response", "caution": "Some of these results are doubtful; see the notes after them.", "values": {"refractive index along c": 3.52, "refractive index in the basal plane": 3.47}, "minus_measured": {"refractive index along c": 0.41, "refractive index in the basal plane": 0.4}, "vCPU_hours": 3.9, "longest_run": "Our DFT code, revPBE DFPT Γ-point phonons, permittivity and Born charges with their ground state (8 atoms, 147 k-points, 3,264-point non-uniform k-mesh for the field's response in a reduced basis): 15 min on 16 vCPUs (Intel Xeon)", "notes_on_the_results": {"notes": ["In revPBE, whose gaps are usually too narrow, the least direct gap is only 1.12 eV, so the index and the figures that follow from it may be too large."]}}, {"method": "RPBE, of the electrons alone, at long wavelengths", "program": "our DFT code", "structure_from": "RPBE", "calculation": "the dielectric response", "caution": "Some of these results are doubtful; see the notes after them.", "values": {"refractive index along c": 3.52, "refractive index in the basal plane": 3.46}, "minus_measured": {"refractive index along c": 0.41, "refractive index in the basal plane": 0.39}, "vCPU_hours": 3.9, "longest_run": "Our DFT code, RPBE DFPT Γ-point phonons, permittivity and Born charges with their ground state (8 atoms, 147 k-points, 3,264-point non-uniform k-mesh for the field's response in a reduced basis): 15 min on 16 vCPUs (Intel Xeon)", "notes_on_the_results": {"notes": ["In RPBE, whose gaps are usually too narrow, the least direct gap is only 1.09 eV, so the index and the figures that follow from it may be too large."]}}], "GGAs with dispersion forces": [{"method": "PBE+D3, of the electrons alone, at long wavelengths", "program": "our DFT code", "structure_from": "PBE+D3", "calculation": "the dielectric response", "caution": "Some of these results are doubtful; see the notes after them.", "values": {"refractive index along c": 3.48, "refractive index in the basal plane": 3.43}, "minus_measured": {"refractive index along c": 0.37, "refractive index in the basal plane": 0.36}, "vCPU_hours": 0.73, "longest_run": "Our DFT code, PBE+D3 DFPT Γ-point phonons, permittivity and Born charges with their ground state (8 atoms, 147 k-points, 2,400-point non-uniform k-mesh for the field's response in a reduced basis): 2.8 min on 16 vCPUs (Intel Xeon)", "notes_on_the_results": {"notes": ["In PBE+D3, whose gaps are usually too narrow, the least direct gap is only 1.37 eV, so the index and the figures that follow from it may be too large."]}}, {"method": "revPBE+D3, of the electrons alone, at long wavelengths", "program": "our DFT code", "structure_from": "revPBE+D3", "calculation": "the dielectric response", "caution": "Some of these results are doubtful; see the notes after them.", "values": {"refractive index along c": 3.42, "refractive index in the basal plane": 3.38}, "minus_measured": {"refractive index along c": 0.31, "refractive index in the basal plane": 0.31}, "vCPU_hours": 1.8, "longest_run": "Our DFT code, revPBE+D3 DFPT Γ-point phonons, permittivity and Born charges with their ground state (8 atoms, 147 k-points, 2,400-point non-uniform k-mesh for the field's response in a reduced basis): 6.8 min on 16 vCPUs (Intel Xeon)", "notes_on_the_results": {"notes": ["In revPBE+D3, whose gaps are usually too narrow, the least direct gap is only 1.39 eV, so the index and the figures that follow from it may be too large."]}}], "meta-GGAs": [{"method": "r²SCAN with independent particles and r²SCAN's gap, at long wavelengths", "program": "our DFT code", "structure_from": "r²SCAN", "calculation": "an absorption spectrum", "qualified_as": {"refractive index": "a mean over directions"}, "values": {"refractive index": 3.29}, "vCPU_hours": 0.058, "longest_run": "Our DFT code, r²SCAN single point with independent-particle optics (8 atoms, 5×5×5 k-mesh, 32 empty bands): 45 s on 4 vCPUs (Intel Xeon 6975P-C)"}, {"method": "r²SCAN+D3, of the electrons alone, at long wavelengths", "program": "our DFT code", "structure_from": "r²SCAN+D3", "calculation": "the dielectric response", "caution": "Some of these results are doubtful; see the notes after them.", "values": {"refractive index along c": 3.26, "refractive index in the basal plane": 3.23}, "minus_measured": {"refractive index along c": 0.15, "refractive index in the basal plane": 0.16}, "vCPU_hours": 1.1, "longest_run": "Our DFT code, r²SCAN+D3 DFPT Γ-point phonons, permittivity and Born charges with their ground state (8 atoms, 5×5×5 k-mesh, 6×6×6 k-mesh for the field's response in a reduced basis): 4.3 min on 16 vCPUs (Intel Xeon)"}, {"method": "r²SCAN, of the electrons alone, at long wavelengths", "program": "our DFT code", "structure_from": "r²SCAN", "calculation": "the dielectric response", "values": {"refractive index along c": 3.28, "refractive index in the basal plane": 3.24}, "minus_measured": {"refractive index along c": 0.17, "refractive index in the basal plane": 0.17}, "vCPU_hours": 0.6, "longest_run": "Our DFT code, r²SCAN DFPT Γ-point phonons, permittivity and Born charges with their ground state (8 atoms, 5×5×5 k-mesh, 6×6×6 k-mesh for the field's response in a reduced basis, 10×10×10 k-mesh for the sum of the electric susceptibility): 2.2 min on 16 vCPUs (Intel Xeon)"}, {"method": "r²SCAN, of the electrons alone, at long wavelengths", "program": "VASP 6.6.1", "structure_from": "r²SCAN", "calculation": "the dielectric response", "notes": ["VASP calculated the response to a field from finite fields, and the vibrations at Γ from displacements in r²SCAN, for the crystal as our DFT code relaxed it."], "values": {"refractive index along c": 3.26, "refractive index in the basal plane": 3.22}, "minus_measured": {"refractive index along c": 0.15, "refractive index in the basal plane": 0.15}}, {"method": "r²SCAN, of the electrons alone, at long wavelengths", "program": "our DFT code", "structure_from": "r²SCAN+rVV10", "calculation": "the dielectric response", "values": {"refractive index along c": 3.27, "refractive index in the basal plane": 3.23}, "minus_measured": {"refractive index along c": 0.16, "refractive index in the basal plane": 0.16}, "vCPU_hours": 2.2, "longest_run": "Our DFT code, r²SCAN DFPT permittivity and Born charges with their ground state (8 atoms, 5×5×5 k-mesh, 6×6×6 k-mesh for the field's response in a reduced basis): 4.4 min on 16 vCPUs (Intel Xeon)"}, {"method": "r²SCAN, of the electrons alone, at long wavelengths", "program": "our DFT code", "structure_from": "r²SCAN+D4", "calculation": "the dielectric response", "values": {"refractive index along c": 3.27, "refractive index in the basal plane": 3.23}, "minus_measured": {"refractive index along c": 0.16, "refractive index in the basal plane": 0.16}, "vCPU_hours": 0.62, "longest_run": "Our DFT code, r²SCAN+D4 finite-difference Γ-point phonons with their ground state (8 atoms, 5×5×5 k-mesh): 88 s on 16 vCPUs (Intel Xeon)"}, {"method": "r²SCAN, on the structure from r²SCAN, of the electrons alone, at long wavelengths", "program": "our DFT code", "structure_from": "r²SCAN", "calculation": "the electrons' response", "values": {"refractive index along c": 3.28, "refractive index in the basal plane": 3.24}, "minus_measured": {"refractive index along c": 0.17, "refractive index in the basal plane": 0.17}, "vCPU_hours": 0.68, "longest_run": "Our DFT code, r²SCAN DFPT permittivity and Born charges with their ground state (8 atoms, 5×5×5 k-mesh, 6×6×6 k-mesh for the field's response in a reduced basis): 2.5 min on 16 vCPUs (Intel Xeon)"}], "hybrid functionals": [{"method": "B3LYP, of the electrons alone, at long wavelengths", "program": "our DFT code", "structure_from": "B3LYP", "calculation": "the dielectric response", "caution": "Some of these results are doubtful; see the notes after them.", "values": {"refractive index along c": 3.18, "refractive index in the basal plane": 3.14}, "minus_measured": {"refractive index along c": 0.07, "refractive index in the basal plane": 0.07}, "vCPU_hours": 22, "longest_run": "Our DFT code, B3LYP DFPT permittivity and Born charges with their ground state (8 atoms, 245 k-points): 24 min on 32 vCPUs (AMD EPYC)"}, {"method": "HSE06+D3, of the electrons alone, at long wavelengths", "program": "our DFT code", "structure_from": "HSE06+D3", "calculation": "the dielectric response", "caution": "Some of these results are doubtful; see the notes after them.", "values": {"refractive index along c": 3.11, "refractive index in the basal plane": 3.08}, "minus_measured": {"refractive index along c": 0.0, "refractive index in the basal plane": 0.01}, "vCPU_hours": 12, "longest_run": "Our DFT code, HSE06 DFPT permittivity and Born charges with their ground state (8 atoms, 147 k-points): 15 min on 32 vCPUs (AMD EPYC)"}, {"method": "HSE06, of the electrons alone, at long wavelengths", "program": "our DFT code", "structure_from": "HSE06", "calculation": "the dielectric response", "values": {"refractive index along c": 3.13, "refractive index in the basal plane": 3.09}, "minus_measured": {"refractive index along c": 0.02, "refractive index in the basal plane": 0.02}, "vCPU_hours": 11, "longest_run": "Our DFT code, HSE06 DFPT Γ-point phonons with their ground state (8 atoms, 75 k-points): 19 min on 16 vCPUs (Intel Xeon)"}, {"method": "HSE06, on the structure from r²SCAN, of the electrons alone, at long wavelengths", "program": "our DFT code", "structure_from": "r²SCAN", "calculation": "the electrons' response", "values": {"refractive index along c": 3.13, "refractive index in the basal plane": 3.1}, "minus_measured": {"refractive index along c": 0.02, "refractive index in the basal plane": 0.03}, "vCPU_hours": 11, "longest_run": "Our DFT code, HSE06 DFPT permittivity and Born charges with their ground state (8 atoms, 5×5×5 k-mesh, 6×6×6 k-mesh for the field's response in a reduced basis, 3×3×3 k-mesh for the exact exchange in that response): 14 min on 32 vCPUs (Intel Xeon)"}, {"method": "HSEsol, of the electrons alone, at long wavelengths", "program": "our DFT code", "structure_from": "HSEsol", "calculation": "the dielectric response", "caution": "Some of these results are doubtful; see the notes after them.", "values": {"refractive index along c": 3.14, "refractive index in the basal plane": 3.11}, "minus_measured": {"refractive index along c": 0.03, "refractive index in the basal plane": 0.04}, "vCPU_hours": 15, "longest_run": "Our DFT code, HSEsol DFPT permittivity and Born charges with their ground state (8 atoms, 147 k-points): 16 min on 32 vCPUs (AMD EPYC)"}, {"method": "PBE0, of the electrons alone, at long wavelengths", "program": "our DFT code", "structure_from": "PBE0", "calculation": "the dielectric response", "caution": "Some of these results are doubtful; see the notes after them.", "values": {"refractive index along c": 3.09, "refractive index in the basal plane": 3.06}, "minus_measured": {"refractive index along c": -0.02, "refractive index in the basal plane": -0.01}, "vCPU_hours": 9.6, "longest_run": "Our DFT code, PBE0 DFPT Γ-point phonons with their ground state (8 atoms, 75 k-points): 13 min on 16 vCPUs (Intel Xeon)"}, {"method": "r²SCAN with independent particles and HSE06's gap, at long wavelengths", "program": "our DFT code", "structure_from": "r²SCAN", "calculation": "an absorption spectrum", "qualified_as": {"refractive index": "a mean over directions"}, "values": {"refractive index": 3.16}, "vCPU_hours": 0.48, "longest_run": "Our DFT code, r²SCAN single point with independent-particle optics (8 atoms, 5×5×5 k-mesh, 32 empty bands): 2.9 min on 4 vCPUs (Intel Xeon)"}, {"method": "r²SCAN0, of the electrons alone, at long wavelengths", "program": "our DFT code", "structure_from": "r²SCAN0", "calculation": "the dielectric response", "caution": "Some of these results are doubtful; see the notes after them.", "values": {"refractive index along c": 3.02, "refractive index in the basal plane": 2.99}, "minus_measured": {"refractive index along c": -0.09, "refractive index in the basal plane": -0.08}, "vCPU_hours": 8.8, "longest_run": "Our DFT code, r²SCAN0 DFPT Γ-point phonons with their ground state (8 atoms, 75 k-points): 8.9 min on 16 vCPUs (Intel Xeon)"}], "GW and the Bethe–Salpeter equation": [{"method": "r²SCAN with independent particles and G₀W₀'s gap, at long wavelengths", "program": "our DFT code", "structure_from": "r²SCAN", "calculation": "an absorption spectrum", "qualified_as": {"refractive index": "a mean over directions"}, "notes": ["A shift to G₀W₀'s gap, with no excitons to draw the absorption back down, tends to make the index and its dispersion too low, most where the gap is wide."], "values": {"refractive index": 3.14}, "vCPU_hours": 2.8, "longest_run": "Our DFT code, G₀W₀@r²SCAN quasiparticle energies with their ground state (8 atoms, 108 k-points, 397 bands, 100 eV screening cutoff): 6.6 min on 16 vCPUs (Intel Xeon)"}]}, "without_a_value": [{"methods": ["the dielectric response, on r²SCANh in our DFT code"], "why": "It ran, and gave no value of this that we count. Its report says: This tool's values are printed only as calculated, and are too unsure to count as results. The response to a field didn't converge with the k-points of our usual mesh, nor with those of a finer one."}], "notes_on_the_results": {"notes_on_several_methods": [{"methods": ["LDA, of the electrons alone, at long wavelengths", "BLYP, of the electrons alone, at long wavelengths", "PBE, of the electrons alone, at long wavelengths", "PBEsol, of the electrons alone, at long wavelengths", "revPBE, of the electrons alone, at long wavelengths", "RPBE, of the electrons alone, at long wavelengths", "PBE+D3, of the electrons alone, at long wavelengths", "revPBE+D3, of the electrons alone, at long wavelengths", "r²SCAN+D3, of the electrons alone, at long wavelengths", "r²SCAN, of the electrons alone, at long wavelengths in our DFT code, on the structure from r²SCAN"], "note": "The k-mesh may be coarse for the vibrations. It wasn't refined further, since a small error in their forces would change the static permittivity by under 4%."}, {"methods": ["B3LYP, of the electrons alone, at long wavelengths", "HSE06+D3, of the electrons alone, at long wavelengths", "HSEsol, of the electrons alone, at long wavelengths", "PBE0, of the electrons alone, at long wavelengths", "r²SCAN0, of the electrons alone, at long wavelengths"], "note": "The field's k-mesh was a little too coarse. So the response is corrected by two thirds of the change that r²SCAN shows from that mesh to a converged one, since HSE06's electronic permittivity changed by about that share in our tests."}]}}